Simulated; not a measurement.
{"formula": "YCl3", "space_group": "C2/m", "property": "formation and cohesive energy", "units": {"formation energy": "eV per atom", "cohesive energy": "eV per atom"}, "notes": ["A measured enthalpy of formation is usually for about 298 K, and from the elements in their standard states. It includes zero-point motion and the heat that the compound and its elements take up from 0 K, which a calculated formation energy leaves out.", "The measured volume is a single paper's, mostly at room temperature, and other papers' can differ from it by 1 or 2%.", "Where a quantity has two measured values, the differences are from the first that is of the same thing as the calculation.", "The starting structure is a measured one from the Crystallography Open Database, with 8 atoms in the primitive cell.", "A method without structure_from relaxed the crystal itself. Its time sums all of its runs on this crystal, with any search of magnetic orders. A method with structure_from starts from that ground state, whose runs its time leaves out, and so does one with relaxed_again_from, which then relaxes the crystal by its own method. Runs on elements and free atoms, which many crystals share, are mostly left out too. Machines differ, so like runs' times can differ severalfold. K-points are counted before symmetry."], "caution": "Some of these results are doubtful; see the notes after them.", "measured": [{"quantity": "enthalpy of formation", "value": -2.639, "conditions": "at 298 K, by solution calorimetry, taken here to be of the form with space group C2/m", "source": "assessed by Aristova et al., 2019"}, {"quantity": "enthalpy of formation", "value": -2.59, "conditions": "at 298 K, taken here to be of the form with space group C2/m", "source": "quoted by Stevanović et al., Physical Review B, 2012"}, {"quantity": "cohesive energy", "value": 4.67, "conditions": "as an enthalpy, which we made from the first enthalpy of formation above and the elements' measured enthalpies of atomisation at 298 K", "source": "for the elements, Li, A Compendium of Geochemistry, 2000, Table I-2, mostly from the NBS tables of 1982; Cox et al., CODATA Key Values for Thermodynamics, 1989", "remark": "Vibrations, and the free atoms' spin–orbit coupling, usually put such a value below the cohesive energy that is calculated without them, most of all with light or with heavy elements."}], "calculated": {"learned potentials": [{"method": "MACE-MPA-0 (a learned potential that was trained on PBE), at its own relaxed structure and not DFT's", "program": "UPET 0.3.1; MACE 0.3.16; ASE 3.30", "values": {"formation energy": -2.288}, "minus_measured": {"formation energy": 0.351}, "vCPU_hours": 0.38, "longest_run": "The learned potentials MACE-MPA-0, PET-MAD, PET-OMat and PET-OMATPES, relaxation in each (8 atoms): 50 s on 4 vCPUs (AMD EPYC)", "time_is_shared_with": ["PET-MAD", "PET-OMATPES", "PET-OMat"]}, {"method": "PET-MAD (a learned potential that was trained on r²SCAN), at its own relaxed structure and not DFT's", "program": "UPET 0.3.1; MACE 0.3.16; ASE 3.30", "values": {"formation energy": -2.638}, "minus_measured": {"formation energy": 0.001}, "vCPU_hours": 0.38, "longest_run": "The learned potentials MACE-MPA-0, PET-MAD, PET-OMat and PET-OMATPES, relaxation in each (8 atoms): 50 s on 4 vCPUs (AMD EPYC)", "time_is_shared_with": ["PET-OMATPES", "PET-OMat", "MACE-MPA-0"]}, {"method": "PET-OMat (a learned potential that was trained on PBE), at its own relaxed structure and not DFT's", "program": "UPET 0.3.1; MACE 0.3.16; ASE 3.30", "values": {"formation energy": -2.302}, "minus_measured": {"formation energy": 0.337}, "vCPU_hours": 0.38, "longest_run": "The learned potentials MACE-MPA-0, PET-MAD, PET-OMat and PET-OMATPES, relaxation in each (8 atoms): 50 s on 4 vCPUs (AMD EPYC)", "time_is_shared_with": ["PET-MAD", "PET-OMATPES", "MACE-MPA-0"]}, {"method": "PET-OMATPES (a learned potential that was trained on r²SCAN), at its own relaxed structure and not DFT's", "program": "UPET 0.3.1; MACE 0.3.16; ASE 3.30", "values": {"formation energy": -2.623}, "minus_measured": {"formation energy": 0.016}, "vCPU_hours": 0.38, "longest_run": "The learned potentials MACE-MPA-0, PET-MAD, PET-OMat and PET-OMATPES, relaxation in each (8 atoms): 50 s on 4 vCPUs (AMD EPYC)", "time_is_shared_with": ["PET-MAD", "PET-OMat", "MACE-MPA-0"]}], "the local density approximation": [{"method": "LDA", "program": "our DFT code", "notes": ["Its PAW files were made for PBE, and in tests two programs' LDA formation energies typically differed by 0.01 eV per atom, and by 0.02 in oxides."], "values": {"formation energy": -2.493}, "minus_measured": {"formation energy": 0.146}, "volume_above_measured_percent": -9.3, "vCPU_hours": 0.067, "longest_run": "Our DFT code, LDA single point with band energies (8 atoms, 40 k-points, bands at 97 k-points): 13 s on 4 vCPUs (AMD EPYC)"}], "GGAs": [{"method": "BLYP", "program": "our DFT code", "caution": "Some of these results are doubtful; see the notes after them.", "values": {"formation energy": -2.45}, "minus_measured": {"formation energy": 0.189}, "volume_above_measured_percent": 90.2, "vCPU_hours": 0.15, "longest_run": "Our DFT code, BLYP relaxation (8 atoms, 36 k-points, 28 steps): 45 s on 4 vCPUs (AMD EPYC)", "notes_on_the_results": {"notes": ["Its relaxation moved far from the starting structure, so its bonding may differ from the real crystal's."]}}, {"method": "PBE", "program": "VASP 6.6.1", "values": {"formation energy": -2.348}, "minus_measured": {"formation energy": 0.291}, "volume_above_measured_percent": 16.3}, {"method": "PBE", "program": "our DFT code", "values": {"formation energy": -2.358}, "minus_measured": {"formation energy": 0.281}, "volume_above_measured_percent": 16.2, "vCPU_hours": 0.062, "longest_run": "Our DFT code, PBE single point with band energies (8 atoms, 32 k-points, bands at 85 k-points): 13 s on 4 vCPUs (AMD EPYC)"}, {"method": "PBEsol", "program": "our DFT code", "values": {"formation energy": -2.36}, "minus_measured": {"formation energy": 0.279}, "volume_above_measured_percent": 5.0, "vCPU_hours": 0.079, "longest_run": "Our DFT code, PBEsol relaxation (8 atoms, 36 k-points, 9 steps): 13 s on 4 vCPUs (AMD EPYC)"}, {"method": "PBEsol", "program": "VASP 6.6.1", "values": {"formation energy": -2.351}, "minus_measured": {"formation energy": 0.288}, "volume_above_measured_percent": 4.7}, {"method": "revPBE", "program": "our DFT code", "caution": "Some of these results are doubtful; see the notes after them.", "values": {"formation energy": -2.3}, "minus_measured": {"formation energy": 0.339}, "volume_above_measured_percent": 39.9, "vCPU_hours": 0.081, "longest_run": "Our DFT code, revPBE relaxation (8 atoms, 36 k-points, 11 steps): 9 s on 4 vCPUs (AMD EPYC)", "notes_on_the_results": {"notes": ["Its relaxation moved far from the starting structure, so its bonding may differ from the real crystal's."]}}, {"method": "RPBE", "program": "our DFT code", "caution": "Some of these results are doubtful; see the notes after them.", "values": {"formation energy": -2.314}, "minus_measured": {"formation energy": 0.325}, "volume_above_measured_percent": 28.4, "vCPU_hours": 0.078, "longest_run": "Our DFT code, RPBE relaxation (8 atoms, 36 k-points, 10 steps): 14 s on 4 vCPUs (AMD EPYC)"}], "GGAs with dispersion forces": [{"method": "BEEF-vdW", "program": "VASP 6.6.1", "values": {"formation energy": -2.478}, "minus_measured": {"formation energy": 0.161}, "volume_above_measured_percent": 5.4}, {"method": "optB86b-vdW", "program": "VASP 6.6.1", "values": {"formation energy": -2.513}, "minus_measured": {"formation energy": 0.126}, "volume_above_measured_percent": -4.0}, {"method": "PBE+D3", "program": "our DFT code", "values": {"formation energy": -2.436}, "minus_measured": {"formation energy": 0.203}, "volume_above_measured_percent": -2.6, "vCPU_hours": 0.064, "longest_run": "Our DFT code, PBE+D3 single point with band energies (8 atoms, 36 k-points, bands at 97 k-points): 13 s on 4 vCPUs (AMD EPYC)"}, {"method": "rev-vdW-DF2", "program": "VASP 6.6.1", "values": {"formation energy": -2.478}, "minus_measured": {"formation energy": 0.161}, "volume_above_measured_percent": -3.0}, {"method": "revPBE+D3", "program": "our DFT code", "values": {"formation energy": -2.438}, "minus_measured": {"formation energy": 0.201}, "volume_above_measured_percent": -4.7, "vCPU_hours": 0.058, "longest_run": "Our DFT code, revPBE+D3 single point with band energies (8 atoms, 36 k-points, bands at 97 k-points): 9 s on 4 vCPUs (AMD EPYC)"}, {"method": "rVV10", "program": "VASP 6.6.1", "values": {"formation energy": -2.498}, "minus_measured": {"formation energy": 0.141}, "volume_above_measured_percent": -3.8}, {"method": "vdW-DF-cx", "program": "VASP 6.6.1", "values": {"formation energy": -2.466}, "minus_measured": {"formation energy": 0.173}, "volume_above_measured_percent": -0.8}, {"method": "vdW-DF2", "program": "VASP 6.6.1", "values": {"formation energy": -2.614}, "minus_measured": {"formation energy": 0.025}, "volume_above_measured_percent": 2.7}, {"method": "vdW-DF3-opt2", "program": "VASP 6.6.1", "values": {"formation energy": -2.5}, "minus_measured": {"formation energy": 0.139}, "volume_above_measured_percent": -4.8}, {"method": "BEEF-vdW, with its ensemble's spread", "program": "VASP 6.6.1", "relaxed_again_from": "r²SCAN+rVV10", "uncertainty_of_the_calculation": {"formation energy": 0.2}, "values": {"formation energy": -2.478}, "minus_measured": {"formation energy": 0.161}}], "meta-GGAs": [{"method": "LAK", "program": "VASP 6.6.1", "notes": ["Its formation energy is from hcp Y (space group P6_3/mmc, ferromagnetic in LAK, unlike the real metal) and Cl₂ molecules."], "values": {"formation energy": -2.693}, "minus_measured": {"formation energy": -0.054}, "volume_above_measured_percent": -1.0}, {"method": "MS2", "program": "VASP 6.6.1", "values": {"formation energy": -2.458}, "minus_measured": {"formation energy": 0.181}, "volume_above_measured_percent": 6.4, "notes_on_the_results": {"notes": ["Its formation energy is from hcp Y (space group P6_3/mmc, ferromagnetic in MS2, unlike the real metal) and Cl₂ molecules."]}}, {"method": "revTPSS", "program": "VASP 6.6.1", "notes": ["In our tests this functional took one or more elements, which it isn't run on, to energies that seem too low by over 0.1 eV per atom. A compound could do the same."], "caution": "Some of these results are doubtful; see the notes after them.", "values": {"formation energy": -2.368}, "minus_measured": {"formation energy": 0.271}, "volume_above_measured_percent": 25.9}, {"method": "r²SCAN", "program": "our DFT code", "notes": ["Its formation energy is from hcp Y (space group P6_3/mmc, ferromagnetic in r²SCAN, unlike the real metal; the moments lower it by about 40 meV per atom) and Cl₂ molecules."], "values": {"formation energy": -2.627, "cohesive energy": 4.63}, "minus_measured": {"formation energy": 0.012, "cohesive energy": -0.04}, "volume_above_measured_percent": 3.4, "vCPU_hours": 0.13, "longest_run": "Our DFT code, r²SCAN single point with band energies (8 atoms, 36 k-points, bands at 97 k-points): 18 s on 4 vCPUs (AMD EPYC)"}, {"method": "r²SCAN", "program": "VASP 6.6.1", "notes": ["Its formation energy is from hcp Y (space group P6_3/mmc, ferromagnetic in r²SCAN, unlike the real metal; the moments lower it by about 40 meV per atom) and Cl₂ molecules."], "values": {"formation energy": -2.621, "cohesive energy": 4.61}, "minus_measured": {"formation energy": 0.018, "cohesive energy": -0.06}, "volume_above_measured_percent": 3.2}, {"method": "r²SCAN", "program": "ABINIT 10.8.3", "notes": ["Its formation energy is from hcp Y (space group P6_3/mmc, ferromagnetic in r²SCAN, unlike the real metal; the moments lower it by about 40 meV per atom) and Cl₂ molecules."], "values": {"formation energy": -2.628}, "minus_measured": {"formation energy": 0.011}, "volume_above_measured_percent": 2.9}, {"method": "r²SCAN+D3", "program": "our DFT code", "notes": ["Its formation energy is from hcp Y (space group P6_3/mmc, ferromagnetic in r²SCAN+D3, unlike the real metal; the moments lower it by about 40 meV per atom) and Cl₂ molecules."], "values": {"formation energy": -2.676}, "minus_measured": {"formation energy": -0.037}, "volume_above_measured_percent": -2.4, "vCPU_hours": 0.077, "longest_run": "Our DFT code, r²SCAN+D3 single point with band energies (8 atoms, 36 k-points, bands at 97 k-points): 17 s on 4 vCPUs (AMD EPYC)"}, {"method": "r²SCAN+D4", "program": "our DFT code", "notes": ["Its formation energy is from hcp Y (space group P6_3/mmc, ferromagnetic in r²SCAN+D4, unlike the real metal; the moments lower it by about 40 meV per atom) and Cl₂ molecules."], "values": {"formation energy": -2.673}, "minus_measured": {"formation energy": -0.034}, "volume_above_measured_percent": -0.9, "vCPU_hours": 0.088, "longest_run": "Our DFT code, r²SCAN+D4 single point with band energies (8 atoms, 36 k-points, bands at 97 k-points): 16 s on 4 vCPUs (AMD EPYC)"}, {"method": "r²SCAN+rVV10", "program": "our DFT code", "notes": ["Its formation energy is from hcp Y (space group P6_3/mmc, ferromagnetic in r²SCAN+rVV10, unlike the real metal; the moments lower it by about 40 meV per atom) and Cl₂ molecules."], "values": {"formation energy": -2.677, "cohesive energy": 4.75}, "minus_measured": {"formation energy": -0.038, "cohesive energy": 0.08}, "volume_above_measured_percent": -3.5, "vCPU_hours": 0.13, "longest_run": "Our DFT code, r²SCAN+rVV10 relaxation (8 atoms, 180 k-points, 2 steps): 14 s on 16 vCPUs (Intel Xeon)"}, {"method": "SCAN", "program": "VASP 6.6.1", "notes": ["Its formation energy is from hcp Y (space group P6_3/mmc, ferromagnetic in SCAN, unlike the real metal) and Cl₂ molecules."], "values": {"formation energy": -2.641}, "minus_measured": {"formation energy": -0.002}, "volume_above_measured_percent": 1.3}], "hybrid functionals": [{"method": "B3LYP", "program": "our DFT code", "caution": "Some of these results are doubtful; see the notes after them.", "values": {"formation energy": -2.606}, "minus_measured": {"formation energy": 0.033}, "volume_above_measured_percent": 67.5, "vCPU_hours": 0.51, "longest_run": "Our DFT code, B3LYP relaxation (8 atoms, 18 k-points, 17 steps): 50 s on 16 vCPUs (AMD EPYC)", "notes_on_the_results": {"notes": ["Its relaxation moved far from the starting structure, so its bonding may differ from the real crystal's.", "Its formation energy is from hcp Y (space group P6_3/mmc, antiferromagnetic in the lowest state that our search found in B3LYP, unlike the real metal) and Cl₂ molecules."]}}, {"method": "HSE06", "program": "our DFT code", "notes": ["Its formation energy is from hcp Y (space group P6_3/mmc, ferromagnetic in the lowest state that our search found in HSE06, unlike the real metal; the moments lower it by about 50 meV per atom) and Cl₂ molecules."], "values": {"formation energy": -2.507}, "minus_measured": {"formation energy": 0.132}, "volume_above_measured_percent": 14.3, "vCPU_hours": 0.36, "longest_run": "Our DFT code, HSE06 relaxation (8 atoms, 18 k-points, 11 steps): 23 s on 16 vCPUs (AMD EPYC)"}, {"method": "HSE06+D3", "program": "our DFT code", "values": {"formation energy": -2.589}, "minus_measured": {"formation energy": 0.05}, "volume_above_measured_percent": -5.7, "vCPU_hours": 0.29, "longest_run": "Our DFT code, HSE06+D3 relaxation (8 atoms, 20 k-points, 5 steps): 19 s on 16 vCPUs (AMD EPYC)", "notes_on_the_results": {"notes": ["Its formation energy is from hcp Y (space group P6_3/mmc, antiferromagnetic in the lowest state that our search found in HSE06+D3, unlike the real metal) and Cl₂ molecules."]}}, {"method": "HSEsol", "program": "our DFT code", "notes": ["Its formation energy is from hcp Y (space group P6_3/mmc, ferromagnetic in the lowest state that our search found in HSEsol, unlike the real metal) and Cl₂ molecules."], "values": {"formation energy": -2.521}, "minus_measured": {"formation energy": 0.118}, "volume_above_measured_percent": 5.6, "vCPU_hours": 0.72, "longest_run": "Our DFT code, HSEsol relaxation (8 atoms, 18 k-points, 10 steps): 99 s on 16 vCPUs (AMD EPYC)"}, {"method": "PBE0", "program": "our DFT code", "notes": ["Its formation energy is from hcp Y (space group P6_3/mmc, ferromagnetic in the lowest state that our search found in PBE0, unlike the real metal) and Cl₂ molecules."], "values": {"formation energy": -2.514}, "minus_measured": {"formation energy": 0.125}, "volume_above_measured_percent": 14.3, "vCPU_hours": 0.46, "longest_run": "Our DFT code, PBE0 relaxation (8 atoms, 18 k-points, 7 steps): 32 s on 16 vCPUs (Intel Xeon)"}, {"method": "r²SCAN0", "program": "our DFT code", "values": {"formation energy": -2.689}, "minus_measured": {"formation energy": -0.05}, "volume_above_measured_percent": 3.5, "vCPU_hours": 0.24, "longest_run": "Our DFT code, r²SCAN relaxation (8 atoms, 180 k-points, 2 steps): 17 s on 16 vCPUs (Intel Xeon)", "notes_on_the_results": {"notes": ["Its formation energy is from hcp Y (space group P6_3/mmc, antiferromagnetic in the lowest state that our search found in r²SCAN0, unlike the real metal) and Cl₂ molecules."]}}, {"method": "r²SCANh", "program": "our DFT code", "values": {"formation energy": -2.653}, "minus_measured": {"formation energy": -0.014}, "volume_above_measured_percent": 3.4, "vCPU_hours": 0.26, "longest_run": "Our DFT code, r²SCAN relaxation (8 atoms, 180 k-points, 2 steps): 17 s on 16 vCPUs (Intel Xeon)", "notes_on_the_results": {"notes": ["Its formation energy is from hcp Y (space group P6_3/mmc, ferromagnetic in the lowest state that our search found in r²SCANh, unlike the real metal; the moments lower it by about 75 meV per atom) and Cl₂ molecules."]}}], "the RPA": [{"method": "RPA", "program": "VASP 6.6.1", "structure_from": "r²SCAN+rVV10", "uncertainty_of_the_calculation": {"formation energy": 0.03, "cohesive energy": 0.08}, "notes": ["The RPA's orbitals, r²SCAN's and not PBEsol's, were chosen here partly because they matched measured energies and volumes slightly better, in tests that may have included this crystal."], "values": {"formation energy": -2.59, "cohesive energy": 4.53}, "minus_measured": {"formation energy": 0.05, "cohesive energy": -0.14}}], "quantum Monte Carlo and coupled clusters": [{"method": "AFQMC", "program": "Our DFT code; VASP 6.6.1", "structure_from": "r²SCAN+rVV10", "uncertainty_of_the_calculation": {"cohesive energy": 0.12}, "notes": ["Our DFT code calculated the energy by auxiliary-field quantum Monte Carlo (AFQMC) for the structure that r²SCAN+rVV10 relaxed, in a supercell of 8 atoms at one k-point, with a basis made from PBEsol's orbitals. VASP carried it to the infinite crystal by the random-phase approximation (RPA) on Hartree–Fock orbitals."], "values": {"cohesive energy": 4.74}, "minus_measured": {"cohesive energy": 0.07}}, {"method": "diffusion Monte Carlo", "program": "QMCPACK 4.4.0; Quantum ESPRESSO 7.5", "structure_from": "r²SCAN+rVV10", "uncertainty_of_the_calculation": {"cohesive energy": 0.09}, "notes": ["Spin–orbit coupling, which is left out, lowers the free atoms by about 0.04 eV per atom, by measured or calculated levels, so the cohesive energy of YCl₃ is too high by up to about that much, here and in a functional alike."], "values": {"cohesive energy": 4.76}, "minus_measured": {"cohesive energy": 0.09}, "notes_on_the_results": {"notes": ["In our tests, repeated runs of single compounds of Sc, Y and La differed by up to about 0.2 eV per atom, so the cohesive energy of YCl₃ may be less sure than its error suggests."]}}]}, "without_a_value": [{"methods": ["AM05 in VASP"], "why": "Our set-up doesn't run it."}, {"methods": ["optB88-vdW in VASP"], "why": "Our set-up doesn't run it."}, {"methods": ["r²SCAN-L in VASP"], "why": "Our set-up doesn't run it."}, {"methods": ["OFR2 in VASP"], "why": "Our set-up doesn't run it."}], "notes_on_the_results": {"notes_on_several_methods": [{"methods": ["BLYP", "revPBE", "RPBE", "revTPSS", "B3LYP"], "note": "Its layers, chains or molecules are all but unbound in this functional, so its volume probably depends on where the relaxation stopped."}]}}